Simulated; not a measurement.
{"formula": "AuSe", "space_group": "C2/m", "property": "cell", "units": {"volume": "Å³ per atom", "a": "Å", "b": "Å", "c": "Å", "β": "degrees"}, "notes": ["The measured volume is a single paper's, mostly at room temperature, and other papers' can differ from it by 1 or 2%.", "A calculated cell leaves out zero-point and thermal expansion, unless its method names them.", "The starting structure is a measured one from the Crystallography Open Database, with 4 atoms in the primitive cell.", "Another known form has the same space group, so a measurement may be of that.", "The measured cell has been carried to the calculated one's setting, which needn't be its paper's.", "A method without structure_from relaxed the crystal itself. Its time sums all of its runs on this crystal, with any search of magnetic orders. A method with structure_from starts from that ground state, whose runs its time leaves out, and so does one with relaxed_again_from, which then relaxes the crystal by its own method. Runs on elements and free atoms, which many crystals share, are mostly left out too. Machines differ, so like runs' times can differ severalfold. K-points are counted before symmetry."], "notes_on_several_methods": [{"methods": ["MACE-MPA-0 (a learned potential that was trained on PBE), at its own relaxed structure and not DFT's", "PET-MAD (a learned potential that was trained on r²SCAN), at its own relaxed structure and not DFT's", "PET-OMat (a learned potential that was trained on PBE), at its own relaxed structure and not DFT's", "PET-OMATPES (a learned potential that was trained on r²SCAN), at its own relaxed structure and not DFT's"], "note": "If its parts are held together only weakly, the volume can be far off, since the energy then changes little with the gaps between them and no potential has dispersion."}], "caution": "Some of these results are doubtful; see the notes after them.", "measured": [{"quantity": "volume", "value": 23.02, "conditions": "at an unlisted temperature", "source": "Rabenau and Schulz, Journal of the Less Common Metals, 1976; COD 1510294"}, {"quantity": "a", "value": 8.355, "conditions": "at an unlisted temperature", "source": "Rabenau and Schulz, Journal of the Less Common Metals, 1976; COD 1510294"}, {"quantity": "b", "value": 3.663, "conditions": "at an unlisted temperature", "source": "Rabenau and Schulz, Journal of the Less Common Metals, 1976; COD 1510294"}, {"quantity": "c", "value": 6.262, "conditions": "at an unlisted temperature", "source": "Rabenau and Schulz, Journal of the Less Common Metals, 1976; COD 1510294"}, {"quantity": "β", "value": 106.03, "conditions": "at an unlisted temperature", "source": "Rabenau and Schulz, Journal of the Less Common Metals, 1976; COD 1510294"}], "calculated": {"learned potentials": [{"method": "MACE-MPA-0 (a learned potential that was trained on PBE), at its own relaxed structure and not DFT's", "program": "UPET 0.3.1; MACE 0.3.16; ASE 3.30", "calculation": "a look by learned potentials", "values": {"volume": 26.0}, "minus_measured": {"volume": 2.98}, "vCPU_hours": 0.38, "longest_run": "The learned potentials MACE-MPA-0, PET-MAD, PET-OMat and PET-OMATPES, relaxation in each (24 atoms): 46 s on 4 vCPUs (AMD EPYC)", "time_is_shared_with": ["PET-MAD", "PET-OMATPES", "PET-OMat"]}, {"method": "PET-MAD (a learned potential that was trained on r²SCAN), at its own relaxed structure and not DFT's", "program": "UPET 0.3.1; MACE 0.3.16; ASE 3.30", "calculation": "a look by learned potentials", "values": {"volume": 24.23}, "minus_measured": {"volume": 1.21}, "vCPU_hours": 0.38, "longest_run": "The learned potentials MACE-MPA-0, PET-MAD, PET-OMat and PET-OMATPES, relaxation in each (24 atoms): 46 s on 4 vCPUs (AMD EPYC)", "time_is_shared_with": ["PET-OMATPES", "PET-OMat", "MACE-MPA-0"]}, {"method": "PET-OMat (a learned potential that was trained on PBE), at its own relaxed structure and not DFT's", "program": "UPET 0.3.1; MACE 0.3.16; ASE 3.30", "calculation": "a look by learned potentials", "values": {"volume": 31.72}, "minus_measured": {"volume": 8.7}, "vCPU_hours": 0.38, "longest_run": "The learned potentials MACE-MPA-0, PET-MAD, PET-OMat and PET-OMATPES, relaxation in each (24 atoms): 46 s on 4 vCPUs (AMD EPYC)", "time_is_shared_with": ["PET-MAD", "PET-OMATPES", "MACE-MPA-0"]}, {"method": "PET-OMATPES (a learned potential that was trained on r²SCAN), at its own relaxed structure and not DFT's", "program": "UPET 0.3.1; MACE 0.3.16; ASE 3.30", "calculation": "a look by learned potentials", "values": {"volume": 24.82}, "minus_measured": {"volume": 1.8}, "vCPU_hours": 0.38, "longest_run": "The learned potentials MACE-MPA-0, PET-MAD, PET-OMat and PET-OMATPES, relaxation in each (24 atoms): 46 s on 4 vCPUs (AMD EPYC)", "time_is_shared_with": ["PET-MAD", "PET-OMat", "MACE-MPA-0"]}], "the local density approximation": [{"method": "LDA", "program": "our DFT code", "values": {"volume": 21.01, "a": 7.448, "b": 3.713, "c": 6.49, "β": 110.49}, "minus_measured": {"volume": -2.01, "a": -0.907, "b": 0.05, "c": 0.228, "β": 4.46}, "volume_above_measured_percent": -8.7, "vCPU_hours": 0.27, "longest_run": "Our DFT code, LDA relaxation (4 atoms, 2,700 k-points, 7 steps): 46 s on 16 vCPUs (AMD EPYC)"}], "GGAs": [{"method": "AM05", "program": "VASP 6.6.1", "values": {"volume": 24.88, "a": 8.865, "b": 3.695, "c": 6.307, "β": 105.58}, "minus_measured": {"volume": 1.86, "a": 0.51, "b": 0.032, "c": 0.045, "β": -0.45}, "volume_above_measured_percent": 8.1}, {"method": "BLYP", "program": "our DFT code", "caution": "Some of these results are doubtful; see the notes after them.", "values": {"volume": 67.57}, "minus_measured": {"volume": 44.55}, "volume_above_measured_percent": 193.5, "vCPU_hours": 0.26, "longest_run": "Our DFT code, BLYP relaxation, unconverged (4 atoms, 400 k-points, 30 steps): 1.9 min on 4 vCPUs (AMD EPYC)"}, {"method": "PBE", "program": "VASP 6.6.1", "caution": "Some of these results are doubtful; see the notes after them.", "values": {"volume": 28.38, "a": 9.709, "b": 3.735, "c": 6.428, "β": 103.08}, "minus_measured": {"volume": 5.36, "a": 1.354, "b": 0.072, "c": 0.166, "β": -2.95}, "volume_above_measured_percent": 23.3}, {"method": "PBE", "program": "our DFT code", "caution": "Some of these results are doubtful; see the notes after them.", "values": {"volume": 28.3, "a": 9.692, "b": 3.734, "c": 6.423, "β": 103.06}, "minus_measured": {"volume": 5.28, "a": 1.337, "b": 0.071, "c": 0.161, "β": -2.97}, "volume_above_measured_percent": 22.9, "vCPU_hours": 0.1, "longest_run": "Our DFT code, PBE relaxation (4 atoms, 400 k-points, 10 steps): 25 s on 4 vCPUs (AMD EPYC)"}, {"method": "PBEsol", "program": "our DFT code", "values": {"volume": 22.3, "a": 7.886, "b": 3.728, "c": 6.427, "β": 109.23}, "minus_measured": {"volume": -0.72, "a": -0.469, "b": 0.065, "c": 0.165, "β": 3.2}, "volume_above_measured_percent": -3.1, "vCPU_hours": 0.24, "longest_run": "Our DFT code, PBEsol relaxation (4 atoms, 2,700 k-points, 7 steps): 23 s on 16 vCPUs (AMD EPYC)"}, {"method": "PBEsol", "program": "VASP 6.6.1", "values": {"volume": 22.22, "a": 7.832, "b": 3.734, "c": 6.451, "β": 109.58}, "minus_measured": {"volume": -0.8, "a": -0.523, "b": 0.071, "c": 0.189, "β": 3.55}, "volume_above_measured_percent": -3.5}, {"method": "revPBE", "program": "our DFT code", "caution": "Some of these results are doubtful; see the notes after them.", "values": {"volume": 46.46}, "minus_measured": {"volume": 23.44}, "volume_above_measured_percent": 101.8, "vCPU_hours": 0.13, "longest_run": "Our DFT code, revPBE relaxation, unconverged (4 atoms, 400 k-points, 30 steps): 71 s on 4 vCPUs (AMD EPYC)"}, {"method": "RPBE", "program": "our DFT code", "caution": "Some of these results are doubtful; see the notes after them.", "values": {"volume": 41.36}, "minus_measured": {"volume": 18.34}, "volume_above_measured_percent": 79.6, "vCPU_hours": 0.11, "longest_run": "Our DFT code, RPBE relaxation (4 atoms, 400 k-points, 20 steps): 49 s on 4 vCPUs (AMD EPYC)"}], "GGAs with dispersion forces": [{"method": "BEEF-vdW", "program": "VASP 6.6.1", "values": {"volume": 27.04, "a": 9.098, "b": 3.77, "c": 6.507, "β": 104.23}, "minus_measured": {"volume": 4.02, "a": 0.743, "b": 0.107, "c": 0.245, "β": -1.8}, "volume_above_measured_percent": 17.5}, {"method": "optB86b-vdW", "program": "VASP 6.6.1", "values": {"volume": 23.2, "a": 8.092, "b": 3.744, "c": 6.429, "β": 107.63}, "minus_measured": {"volume": 0.18, "a": -0.263, "b": 0.081, "c": 0.167, "β": 1.6}, "volume_above_measured_percent": 0.8}, {"method": "optB88-vdW", "program": "VASP 6.6.1", "values": {"volume": 24.14, "a": 8.252, "b": 3.761, "c": 6.5, "β": 106.8}, "minus_measured": {"volume": 1.12, "a": -0.103, "b": 0.098, "c": 0.238, "β": 0.77}, "volume_above_measured_percent": 4.8}, {"method": "PBE+D3", "program": "our DFT code", "values": {"volume": 22.36, "a": 7.8, "b": 3.743, "c": 6.477, "β": 108.94}, "minus_measured": {"volume": -0.66, "a": -0.555, "b": 0.08, "c": 0.215, "β": 2.91}, "volume_above_measured_percent": -2.9, "vCPU_hours": 0.22, "longest_run": "Our DFT code, PBE+D3 relaxation (4 atoms, 400 k-points, 9 steps): 22 s on 4 vCPUs (AMD EPYC)"}, {"method": "rev-vdW-DF2", "program": "VASP 6.6.1", "values": {"volume": 23.37, "a": 8.118, "b": 3.747, "c": 6.444, "β": 107.49}, "minus_measured": {"volume": 0.35, "a": -0.237, "b": 0.084, "c": 0.182, "β": 1.46}, "volume_above_measured_percent": 1.5}, {"method": "revPBE+D3", "program": "our DFT code", "values": {"volume": 21.33, "a": 7.446, "b": 3.738, "c": 6.516, "β": 109.81}, "minus_measured": {"volume": -1.69, "a": -0.909, "b": 0.075, "c": 0.254, "β": 3.78}, "volume_above_measured_percent": -7.4, "vCPU_hours": 0.15, "longest_run": "Our DFT code, revPBE+D3 relaxation (4 atoms, 500 k-points, 7 steps): 16 s on 4 vCPUs (AMD EPYC)"}, {"method": "rVV10", "program": "VASP 6.6.1", "values": {"volume": 24.45, "a": 8.157, "b": 3.798, "c": 6.609, "β": 107.23}, "minus_measured": {"volume": 1.43, "a": -0.198, "b": 0.135, "c": 0.347, "β": 1.2}, "volume_above_measured_percent": 6.2}, {"method": "vdW-DF-cx", "program": "VASP 6.6.1", "values": {"volume": 22.24, "a": 7.815, "b": 3.741, "c": 6.432, "β": 108.89}, "minus_measured": {"volume": -0.78, "a": -0.54, "b": 0.078, "c": 0.17, "β": 2.86}, "volume_above_measured_percent": -3.4}, {"method": "vdW-DF2", "program": "VASP 6.6.1", "values": {"volume": 28.29, "a": 8.927, "b": 3.854, "c": 6.784, "β": 104.19}, "minus_measured": {"volume": 5.27, "a": 0.572, "b": 0.191, "c": 0.522, "β": -1.84}, "volume_above_measured_percent": 22.9}, {"method": "vdW-DF3-opt2", "program": "VASP 6.6.1", "values": {"volume": 22.96, "a": 7.975, "b": 3.751, "c": 6.462, "β": 108.14}, "minus_measured": {"volume": -0.06, "a": -0.38, "b": 0.088, "c": 0.2, "β": 2.11}, "volume_above_measured_percent": -0.3}], "meta-GGAs": [{"method": "LAK", "program": "VASP 6.6.1", "values": {"volume": 27.34, "a": 9.054, "b": 3.748, "c": 6.61, "β": 102.88}, "minus_measured": {"volume": 4.32, "a": 0.699, "b": 0.085, "c": 0.348, "β": -3.15}, "volume_above_measured_percent": 18.7}, {"method": "MS2", "program": "VASP 6.6.1", "values": {"volume": 23.98, "a": 8.697, "b": 3.676, "c": 6.229, "β": 105.56}, "minus_measured": {"volume": 0.96, "a": 0.342, "b": 0.013, "c": -0.033, "β": -0.47}, "volume_above_measured_percent": 4.2}, {"method": "OFR2", "program": "VASP 6.6.1", "values": {"volume": 23.53, "a": 8.376, "b": 3.691, "c": 6.346, "β": 106.33}, "minus_measured": {"volume": 0.51, "a": 0.021, "b": 0.028, "c": 0.084, "β": 0.3}, "volume_above_measured_percent": 2.2}, {"method": "revTPSS", "program": "VASP 6.6.1", "values": {"volume": 23.3, "a": 8.625, "b": 3.7, "c": 6.093, "β": 106.57}, "minus_measured": {"volume": 0.28, "a": 0.27, "b": 0.037, "c": -0.169, "β": 0.54}, "volume_above_measured_percent": 1.2}, {"method": "r²SCAN", "program": "our DFT code", "values": {"volume": 25.08, "a": 8.82, "b": 3.691, "c": 6.362, "β": 104.33}, "minus_measured": {"volume": 2.06, "a": 0.465, "b": 0.028, "c": 0.1, "β": -1.7}, "volume_above_measured_percent": 8.9, "vCPU_hours": 0.082, "longest_run": "Our DFT code, r²SCAN single point with band energies (4 atoms, 240 k-points, bands at 355 k-points): 16 s on 4 vCPUs (AMD EPYC)"}, {"method": "r²SCAN", "program": "VASP 6.6.1", "values": {"volume": 24.94, "a": 8.768, "b": 3.692, "c": 6.373, "β": 104.72}, "minus_measured": {"volume": 1.92, "a": 0.413, "b": 0.029, "c": 0.111, "β": -1.31}, "volume_above_measured_percent": 8.3}, {"method": "r²SCAN", "program": "ABINIT 10.8.3", "values": {"volume": 24.86, "a": 8.725, "b": 3.7, "c": 6.378, "β": 105}, "minus_measured": {"volume": 1.84, "a": 0.37, "b": 0.037, "c": 0.116, "β": -1.03}, "volume_above_measured_percent": 8.0}, {"method": "r²SCAN+D3", "program": "our DFT code", "values": {"volume": 23.56, "a": 8.367, "b": 3.683, "c": 6.353, "β": 105.68}, "minus_measured": {"volume": 0.54, "a": 0.012, "b": 0.02, "c": 0.091, "β": -0.35}, "volume_above_measured_percent": 2.3, "vCPU_hours": 0.4, "longest_run": "Our DFT code, r²SCAN+D3 relaxation (4 atoms, 2,400 k-points, 5 steps): 50 s on 16 vCPUs (AMD EPYC)"}, {"method": "r²SCAN+D4", "program": "our DFT code", "values": {"volume": 23.98, "a": 8.493, "b": 3.685, "c": 6.354, "β": 105.29}, "minus_measured": {"volume": 0.96, "a": 0.138, "b": 0.022, "c": 0.092, "β": -0.74}, "volume_above_measured_percent": 4.1, "vCPU_hours": 0.12, "longest_run": "Our DFT code, r²SCAN+D4 relaxation (4 atoms, 192 k-points, 8 steps): 15 s on 4 vCPUs (AMD EPYC)"}, {"method": "r²SCAN+rVV10", "program": "our DFT code", "values": {"volume": 23.43, "a": 8.332, "b": 3.685, "c": 6.345, "β": 105.82}, "minus_measured": {"volume": 0.41, "a": -0.023, "b": 0.022, "c": 0.083, "β": -0.21}, "volume_above_measured_percent": 1.8, "vCPU_hours": 0.32, "longest_run": "Our DFT code, r²SCAN+rVV10 relaxation (4 atoms, 192 k-points, 8 steps): 23 s on 4 vCPUs (AMD EPYC)"}, {"method": "r²SCAN-L", "program": "VASP 6.6.1", "values": {"volume": 25.61, "a": 8.926, "b": 3.717, "c": 6.384, "β": 104.67}, "minus_measured": {"volume": 2.59, "a": 0.571, "b": 0.054, "c": 0.122, "β": -1.36}, "volume_above_measured_percent": 11.2}, {"method": "SCAN", "program": "VASP 6.6.1", "values": {"volume": 24.72, "a": 8.832, "b": 3.662, "c": 6.301, "β": 104.04}, "minus_measured": {"volume": 1.7, "a": 0.477, "b": -0.001, "c": 0.039, "β": -1.99}, "volume_above_measured_percent": 7.4}], "hybrid functionals": [{"method": "B3LYP", "program": "our DFT code", "caution": "Some of these results are doubtful; see the notes after them.", "values": {"volume": 61.48}, "minus_measured": {"volume": 38.46}, "volume_above_measured_percent": 167.0, "vCPU_hours": 1.9, "longest_run": "Our DFT code, B3LYP relaxation (4 atoms, 100 k-points, 30 steps): 3.5 min on 16 vCPUs (AMD EPYC)"}, {"method": "HSE06", "program": "our DFT code", "caution": "Some of these results are doubtful; see the notes after them.", "values": {"volume": 28.05, "a": 9.786, "b": 3.685, "c": 6.366, "β": 102.18}, "minus_measured": {"volume": 5.03, "a": 1.431, "b": 0.022, "c": 0.104, "β": -3.85}, "volume_above_measured_percent": 21.8, "vCPU_hours": 0.44, "longest_run": "Our DFT code, HSE06 relaxation (4 atoms, 100 k-points, 8 steps): 40 s on 16 vCPUs (AMD EPYC)"}, {"method": "HSE06+D3", "program": "our DFT code", "values": {"volume": 22.21, "a": 8.057, "b": 3.665, "c": 6.303, "β": 107.31}, "minus_measured": {"volume": -0.81, "a": -0.298, "b": 0.002, "c": 0.041, "β": 1.28}, "volume_above_measured_percent": -3.5, "vCPU_hours": 0.66, "longest_run": "Our DFT code, HSE06+D3 relaxation (4 atoms, 240 k-points, 7 steps): 48 s on 16 vCPUs (AMD EPYC)"}, {"method": "HSEsol", "program": "our DFT code", "values": {"volume": 23.91, "a": 8.628, "b": 3.661, "c": 6.283, "β": 105.44}, "minus_measured": {"volume": 0.89, "a": 0.273, "b": -0.002, "c": 0.021, "β": -0.59}, "volume_above_measured_percent": 3.8, "vCPU_hours": 1.0, "longest_run": "Our DFT code, HSEsol relaxation (4 atoms, 100 k-points, 7 steps): 1.8 min on 16 vCPUs (AMD EPYC)"}, {"method": "PBE0", "program": "our DFT code", "caution": "Some of these results are doubtful; see the notes after them.", "values": {"volume": 27.7, "a": 9.692, "b": 3.682, "c": 6.358, "β": 102.4}, "minus_measured": {"volume": 4.68, "a": 1.337, "b": 0.019, "c": 0.096, "β": -3.63}, "volume_above_measured_percent": 20.3, "vCPU_hours": 0.53, "longest_run": "Our DFT code, PBE0 relaxation (4 atoms, 100 k-points, 8 steps): 36 s on 16 vCPUs (AMD EPYC)"}, {"method": "r²SCAN0", "program": "our DFT code", "values": {"volume": 25.46, "a": 9.046, "b": 3.658, "c": 6.329, "β": 103.48}, "minus_measured": {"volume": 2.44, "a": 0.691, "b": -0.005, "c": 0.067, "β": -2.55}, "volume_above_measured_percent": 10.6, "vCPU_hours": 0.5, "longest_run": "Our DFT code, r²SCAN0 single point with band energies (4 atoms, 162 k-points, bands at 4 k-points): 47 s on 16 vCPUs (Intel Xeon)"}, {"method": "r²SCANh", "program": "our DFT code", "values": {"volume": 25.27, "a": 8.936, "b": 3.677, "c": 6.338, "β": 103.88}, "minus_measured": {"volume": 2.25, "a": 0.581, "b": 0.014, "c": 0.076, "β": -2.15}, "volume_above_measured_percent": 9.8, "vCPU_hours": 0.29, "longest_run": "Our DFT code, r²SCANh relaxation (4 atoms, 100 k-points, 6 steps): 22 s on 16 vCPUs (AMD EPYC)"}]}, "without_a_value": [{"methods": ["HSE06 in VASP"], "why": "It gave no result. The structure did not settle into a minimum in HSE06."}], "notes_on_the_results": {"notes_on_several_methods": [{"methods": ["BLYP", "revPBE", "RPBE", "B3LYP"], "note": "Its relaxation moved far from the starting structure, so its bonding may differ from the real crystal's."}, {"methods": ["BLYP", "PBE", "revPBE", "RPBE", "B3LYP", "HSE06", "PBE0"], "note": "Its layers, chains or molecules are all but unbound in this functional, so its volume probably depends on where the relaxation stopped."}]}}